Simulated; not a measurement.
{"formula": "ZrFe2", "space_group": "Fd-3m", "property": "formation and cohesive energy", "units": {"formation energy": "eV per atom", "cohesive energy": "eV per atom"}, "notes": ["A measured enthalpy of formation is usually for about 298 K, and from the elements in their standard states. It includes zero-point motion and the heat that the compound and its elements take up from 0 K, which a calculated formation energy leaves out.", "The measured volume is a single paper's, mostly at room temperature, and other papers' can differ from it by 1 or 2%.", "The starting structure is a measured one from the Crystallography Open Database, with 6 atoms in the primitive cell.", "Each ground state has the lowest of a few collinear magnetic orders, which needn't be the real crystal's.", "A method without structure_from relaxed the crystal itself. Its time sums all of its runs on this crystal, with any search of magnetic orders. A method with structure_from starts from that ground state, whose runs its time leaves out, and so does one with relaxed_again_from, which then relaxes the crystal by its own method. Runs on elements and free atoms, which many crystals share, are mostly left out too. Machines differ, so like runs' times can differ severalfold. K-points are counted before symmetry."], "measured": [{"quantity": "enthalpy of formation", "value": -0.259, "conditions": "give or take 0.021, at 298 K, from a review of thermodynamic studies, taken here to be of the form with space group Fd-3m", "source": "assessed by Klein et al., Journal of Chemical Thermodynamics, 1994"}, {"quantity": "cohesive energy", "value": 5.2, "conditions": "as an enthalpy, which we made from the first enthalpy of formation above and the elements' measured enthalpies of atomisation at 298 K", "source": "for the elements, McBride et al., NASA Glenn Coefficients for Calculating Thermodynamic Properties of Individual Species, 2002", "remark": "Vibrations, and the free atoms' spin–orbit coupling, usually put such a value below the cohesive energy that is calculated without them, most of all with light or with heavy elements."}], "calculated": {"the local density approximation": [{"method": "LDA", "program": "our DFT code", "notes": ["Its PAW files were made for PBE, and in tests two programs' LDA formation energies typically differed by 0.01 eV per atom, and by 0.02 in oxides."], "values": {"formation energy": -0.242}, "minus_measured": {"formation energy": 0.017}, "volume_above_measured_percent": -12.0, "magnetic_order": "ferrimagnetic", "vCPU_hours": 0.74, "longest_run": "Our DFT code, LDA single point (12 atoms, 256 k-points, spin-polarised, light settings): 51 s on 4 vCPUs (AMD EPYC)"}], "GGAs": [{"method": "BLYP", "program": "our DFT code", "values": {"formation energy": -0.285}, "minus_measured": {"formation energy": -0.026}, "volume_above_measured_percent": 1.1, "magnetic_order": "ferromagnetic", "vCPU_hours": 0.36, "longest_run": "Our DFT code, BLYP single point (12 atoms, 500 k-points, spin-polarised): 29 s on 4 vCPUs (AMD EPYC)"}, {"method": "PBE", "program": "our DFT code", "values": {"formation energy": -0.296}, "minus_measured": {"formation energy": -0.037}, "volume_above_measured_percent": -2.4, "magnetic_order": "ferromagnetic", "vCPU_hours": 0.29, "longest_run": "Our DFT code, PBE single point (12 atoms, 500 k-points, spin-polarised): 30 s on 4 vCPUs (AMD EPYC)"}, {"method": "PBEsol", "program": "our DFT code", "values": {"formation energy": -0.292}, "minus_measured": {"formation energy": -0.033}, "volume_above_measured_percent": -6.8, "magnetic_order": "ferromagnetic", "vCPU_hours": 0.52, "longest_run": "Our DFT code, PBEsol single point (12 atoms, 256 k-points, spin-polarised, light settings): 44 s on 4 vCPUs (AMD EPYC)", "notes_on_the_results": {"notes": ["Its formation energy is from hcp Zr (space group P6_3/mmc) and hcp Fe (space group P6_3/mmc, antiferromagnetic in PBEsol, unlike the real metal; PBEsol puts this form 37 meV per atom lower than bcc Fe)."]}}, {"method": "revPBE", "program": "our DFT code", "values": {"formation energy": -0.286}, "minus_measured": {"formation energy": -0.027}, "volume_above_measured_percent": -0.3, "magnetic_order": "ferromagnetic", "vCPU_hours": 0.3, "longest_run": "Our DFT code, revPBE single point (12 atoms, 500 k-points, spin-polarised): 29 s on 4 vCPUs (AMD EPYC)"}, {"method": "RPBE", "program": "our DFT code", "values": {"formation energy": -0.283}, "minus_measured": {"formation energy": -0.024}, "volume_above_measured_percent": 0.7, "magnetic_order": "ferromagnetic", "vCPU_hours": 0.55, "longest_run": "Our DFT code, RPBE single point (12 atoms, 256 k-points, spin-polarised, light settings): 45 s on 4 vCPUs (AMD EPYC)"}], "GGAs with dispersion forces": [{"method": "BEEF-vdW", "program": "VASP 6.6.1", "values": {"formation energy": -0.273}, "minus_measured": {"formation energy": -0.014}, "volume_above_measured_percent": -0.4, "magnetic_order": "ferrimagnetic"}, {"method": "optB88-vdW", "program": "VASP 6.6.1", "values": {"formation energy": -0.305}, "minus_measured": {"formation energy": -0.046}, "volume_above_measured_percent": -3.5, "magnetic_order": "ferromagnetic"}, {"method": "PBE+D3", "program": "our DFT code", "values": {"formation energy": -0.32}, "minus_measured": {"formation energy": -0.061}, "volume_above_measured_percent": -5.5, "magnetic_order": "ferromagnetic", "vCPU_hours": 0.31, "longest_run": "Our DFT code, PBE+D3 single point (12 atoms, 500 k-points, spin-polarised): 29 s on 4 vCPUs (AMD EPYC)"}, {"method": "rev-vdW-DF2", "program": "VASP 6.6.1", "values": {"formation energy": -0.31}, "minus_measured": {"formation energy": -0.051}, "volume_above_measured_percent": -4.6, "magnetic_order": "ferromagnetic"}, {"method": "revPBE+D3", "program": "our DFT code", "values": {"formation energy": -0.327}, "minus_measured": {"formation energy": -0.068}, "volume_above_measured_percent": -6.2, "magnetic_order": "ferromagnetic", "vCPU_hours": 0.53, "longest_run": "Our DFT code, revPBE+D3 single point (12 atoms, 256 k-points, spin-polarised, light settings): 47 s on 4 vCPUs (AMD EPYC)"}, {"method": "rVV10", "program": "VASP 6.6.1", "values": {"formation energy": -0.294}, "minus_measured": {"formation energy": -0.035}, "volume_above_measured_percent": -1.3, "magnetic_order": "ferromagnetic"}, {"method": "vdW-DF-cx", "program": "VASP 6.6.1", "values": {"formation energy": -0.311}, "minus_measured": {"formation energy": -0.052}, "volume_above_measured_percent": -6.1, "magnetic_order": "ferromagnetic"}, {"method": "vdW-DF2", "program": "VASP 6.6.1", "values": {"formation energy": -0.284}, "minus_measured": {"formation energy": -0.025}, "volume_above_measured_percent": 3.2, "magnetic_order": "ferromagnetic"}, {"method": "vdW-DF3-opt2", "program": "VASP 6.6.1", "values": {"formation energy": -0.313}, "minus_measured": {"formation energy": -0.054}, "volume_above_measured_percent": -5.1, "magnetic_order": "ferromagnetic"}], "meta-GGAs": [{"method": "LAK", "program": "VASP 6.6.1", "values": {"formation energy": -0.13}, "minus_measured": {"formation energy": 0.129}, "volume_above_measured_percent": 8.8, "magnetic_order": "ferrimagnetic"}, {"method": "MS2", "program": "VASP 6.6.1", "notes": ["In our tests on magnetic metals, MS2's runs in VASP on one structure settled in states up to 0.17 eV per atom apart."], "values": {"formation energy": -0.224}, "minus_measured": {"formation energy": 0.035}, "volume_above_measured_percent": -4.5, "magnetic_order": "ferromagnetic"}, {"method": "revTPSS", "program": "VASP 6.6.1", "notes": ["In our tests this functional took one or more elements, which it isn't run on, to energies that seem too low by over 0.1 eV per atom. A compound could do the same."], "values": {"formation energy": -0.272}, "minus_measured": {"formation energy": -0.013}, "volume_above_measured_percent": -5.5, "magnetic_order": "ferromagnetic"}, {"method": "r²SCAN", "program": "our DFT code", "values": {"formation energy": -0.199, "cohesive energy": 5.21}, "minus_measured": {"formation energy": 0.06, "cohesive energy": 0.01}, "volume_above_measured_percent": 0.6, "magnetic_order": "ferrimagnetic", "vCPU_hours": 0.68, "longest_run": "Our DFT code, r²SCAN single point (12 atoms, 216 k-points, spin-polarised, light settings): 52 s on 4 vCPUs (AMD EPYC)", "notes_on_the_results": {"notes": ["Its formation energy is from ω-Zr (space group P6/mmm, lower in r²SCAN than its usual form) and ferromagnetic bcc Fe (space group Im-3m)."]}}, {"method": "r²SCAN", "program": "VASP 6.6.1", "values": {"formation energy": -0.202, "cohesive energy": 5.2}, "minus_measured": {"formation energy": 0.057, "cohesive energy": 0.0}, "volume_above_measured_percent": 0.5, "magnetic_order": "ferrimagnetic", "notes_on_the_results": {"notes": ["Its formation energy is from ω-Zr (space group P6/mmm, lower in r²SCAN than its usual form) and ferromagnetic bcc Fe (space group Im-3m)."]}}, {"method": "r²SCAN+D3", "program": "our DFT code", "values": {"formation energy": -0.207}, "minus_measured": {"formation energy": 0.052}, "volume_above_measured_percent": -1.0, "magnetic_order": "ferrimagnetic", "vCPU_hours": 0.71, "longest_run": "Our DFT code, r²SCAN+D3 single point (12 atoms, 256 k-points, spin-polarised, light settings): 48 s on 4 vCPUs (AMD EPYC)"}, {"method": "r²SCAN+D4", "program": "our DFT code", "values": {"formation energy": -0.195}, "minus_measured": {"formation energy": 0.064}, "volume_above_measured_percent": -0.1, "magnetic_order": "ferrimagnetic", "vCPU_hours": 0.63, "longest_run": "Our DFT code, r²SCAN+D4 single point (12 atoms, 256 k-points, spin-polarised, light settings): 52 s on 4 vCPUs (AMD EPYC)"}, {"method": "r²SCAN+rVV10", "program": "our DFT code", "values": {"formation energy": -0.203, "cohesive energy": 5.48}, "minus_measured": {"formation energy": 0.056, "cohesive energy": 0.28}, "volume_above_measured_percent": -0.5, "magnetic_order": "ferrimagnetic", "vCPU_hours": 0.65, "longest_run": "Our DFT code, r²SCAN+rVV10 single point (12 atoms, 216 k-points, spin-polarised, light settings): 45 s on 4 vCPUs (AMD EPYC)", "notes_on_the_results": {"notes": ["Its formation energy is from ω-Zr (space group P6/mmm, lower in r²SCAN+rVV10 than its usual form) and ferromagnetic bcc Fe (space group Im-3m)."]}}], "hybrid functionals": [{"method": "B3LYP", "program": "our DFT code", "values": {"formation energy": -0.14}, "minus_measured": {"formation energy": 0.119}, "volume_above_measured_percent": 6.7, "magnetic_order": "ferrimagnetic", "vCPU_hours": 8.1, "longest_run": "Our DFT code, B3LYP single point (12 atoms, 64 k-points, spin-polarised): 13 min on 16 vCPUs (Intel Xeon)"}, {"method": "HSE06", "program": "our DFT code", "values": {"formation energy": -0.147}, "minus_measured": {"formation energy": 0.112}, "volume_above_measured_percent": 6.2, "magnetic_order": "ferrimagnetic", "vCPU_hours": 3.7, "longest_run": "Our DFT code, HSE06 relaxation (12 atoms, 64 k-points, spin-polarised, 9 steps): 3.4 min on 16 vCPUs (AMD EPYC)"}, {"method": "HSE06+D3", "program": "our DFT code", "values": {"formation energy": -0.149}, "minus_measured": {"formation energy": 0.11}, "volume_above_measured_percent": 1.4, "magnetic_order": "ferrimagnetic", "vCPU_hours": 4.0, "longest_run": "Our DFT code, HSE06+D3 relaxation (12 atoms, 64 k-points, spin-polarised, 8 steps): 4.2 min on 16 vCPUs (AMD EPYC)"}, {"method": "HSEsol", "program": "our DFT code", "values": {"formation energy": -0.133}, "minus_measured": {"formation energy": 0.126}, "volume_above_measured_percent": 2.3, "magnetic_order": "ferrimagnetic", "vCPU_hours": 5.9, "longest_run": "Our DFT code, HSEsol relaxation (12 atoms, 64 k-points, spin-polarised, 6 steps): 11 min on 16 vCPUs (AMD EPYC)"}, {"method": "PBE0", "program": "our DFT code", "values": {"formation energy": -0.154}, "minus_measured": {"formation energy": 0.105}, "volume_above_measured_percent": 5.7, "magnetic_order": "ferrimagnetic", "vCPU_hours": 6.3, "longest_run": "Our DFT code, PBE0 single point (12 atoms, 64 k-points, spin-polarised): 6.7 min on 16 vCPUs (Intel Xeon)"}, {"method": "r²SCAN0", "program": "our DFT code", "values": {"formation energy": -0.161}, "minus_measured": {"formation energy": 0.098}, "volume_above_measured_percent": 7.4, "magnetic_order": "ferrimagnetic", "vCPU_hours": 6.5, "longest_run": "Our DFT code, r²SCAN0 relaxation (12 atoms, 64 k-points, spin-polarised, 13 steps): 11 min on 16 vCPUs (Intel Xeon)"}, {"method": "r²SCANh", "program": "our DFT code", "values": {"formation energy": -0.153}, "minus_measured": {"formation energy": 0.106}, "volume_above_measured_percent": 4.0, "magnetic_order": "ferrimagnetic", "vCPU_hours": 3.5, "longest_run": "Our DFT code, r²SCANh single point (12 atoms, 64 k-points, spin-polarised): 3.1 min on 16 vCPUs (AMD EPYC)"}]}, "without_a_value": [{"methods": ["AM05 in VASP", "OFR2 in VASP"], "why": "It gave no result. The electrons did not reach self-consistency."}, {"methods": ["optB86b-vdW in VASP"], "why": "It ran, and gave no value of this that we count. Its report says: Elemental Fe couldn't be calculated in optB86b-vdW, so there is no formation energy."}, {"methods": ["PBE+U in our DFT code"], "why": "Our set-up doesn't run it: PBE+U's Hubbard U and elements' energies were fitted to oxides, and don't hold in an alloy."}, {"methods": ["SCAN in VASP"], "why": "Our set-up doesn't run it."}]}